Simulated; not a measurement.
{"formula": "FeI2", "space_group": "P-3m1", "property": "cell", "units": {"volume": "Å³ per atom", "a": "Å", "c": "Å"}, "notes": ["The measured volume is a single paper's, mostly at room temperature, and other papers' can differ from it by 1 or 2%.", "A calculated cell leaves out zero-point and thermal expansion, unless its method names them.", "The starting structure is a calculated one from the Materials Project, with 3 atoms in the primitive cell.", "The ground states with a U are in r²SCAN+U+rVV10 (U = 2.5 eV on Fe) and PBE+U (U = 3.5 eV on Fe).", "Each ground state has the lowest of a few collinear magnetic orders, which needn't be the real crystal's.", "A method without structure_from relaxed the crystal itself. Its time sums all of its runs on this crystal, with any search of magnetic orders. A method with structure_from starts from that ground state, whose runs its time leaves out, and so does one with relaxed_again_from, which then relaxes the crystal by its own method. Runs on elements and free atoms, which many crystals share, are mostly left out too. Machines differ, so like runs' times can differ severalfold. K-points are counted before symmetry."], "notes_on_several_methods": [{"methods": ["BLYP", "PBE", "PBEsol", "revPBE", "optB86b-vdW", "optB88-vdW", "PBE+D3", "rev-vdW-DF2", "revPBE+D3", "rVV10", "vdW-DF-cx", "vdW-DF3-opt2"], "note": "The ground state's runs didn't search the filling of the open d or f shell, so a state of lower energy, perhaps with a gap, may have been missed."}], "caution": "Some of these results are doubtful; see the notes after them.", "measured": [{"quantity": "volume", "value": 31.8, "conditions": "at an unlisted temperature", "source": "Wyckoff, Crystal Structures, volume 1, 1963; COD 9009103"}, {"quantity": "a", "value": 4.04, "conditions": "at an unlisted temperature", "source": "Wyckoff, Crystal Structures, volume 1, 1963; COD 9009103"}, {"quantity": "c", "value": 6.75, "conditions": "at an unlisted temperature", "source": "Wyckoff, Crystal Structures, volume 1, 1963; COD 9009103"}], "calculated": {"the local density approximation": [{"method": "LDA", "program": "our DFT code", "values": {"volume": 24.5, "a": 3.765, "c": 5.987}, "minus_measured": {"volume": -7.3, "a": -0.275, "c": -0.763}, "volume_above_measured_percent": -23.0, "magnetic_order": "none", "vCPU_hours": 1.1, "longest_run": "Our DFT code, LDA relaxation (3 atoms, 2,890 k-points, spin-polarised, 4 steps): 76 s on 16 vCPUs (AMD EPYC)"}], "GGAs": [{"method": "BLYP", "program": "our DFT code", "caution": "Some of these results are doubtful; see the notes after them.", "values": {"volume": 57.32}, "minus_measured": {"volume": 25.52}, "volume_above_measured_percent": 80.2, "magnetic_order": "ferromagnetic, undecided", "vCPU_hours": 3.2, "longest_run": "Our DFT code, BLYP relaxation, unconverged (3 atoms, 405 k-points, spin-polarised, 31 steps): 5.0 min on 4 vCPUs (Intel Xeon)", "notes_on_the_results": {"notes": ["Its relaxation moved far from the starting structure, so its bonding may differ from the real crystal's."]}}, {"method": "PBE", "program": "VASP 6.6.1", "values": {"volume": 35.43, "a": 4.022, "c": 7.588}, "minus_measured": {"volume": 3.63, "a": -0.018, "c": 0.838}, "volume_above_measured_percent": 11.4, "magnetic_order": "antiferromagnetic, undecided"}, {"method": "PBE", "program": "our DFT code", "values": {"volume": 35.35, "a": 4.021, "c": 7.575}, "minus_measured": {"volume": 3.55, "a": -0.019, "c": 0.825}, "volume_above_measured_percent": 11.2, "magnetic_order": "antiferromagnetic, undecided", "vCPU_hours": 1.4, "longest_run": "Our DFT code, PBE relaxation (3 atoms, 405 k-points, spin-polarised, 15 steps): 1.7 min on 4 vCPUs (Intel Xeon)"}, {"method": "PBEsol", "program": "our DFT code", "values": {"volume": 29.46, "a": 3.902, "c": 6.702}, "minus_measured": {"volume": -2.34, "a": -0.138, "c": -0.048}, "volume_above_measured_percent": -7.4, "magnetic_order": "antiferromagnetic", "vCPU_hours": 1.9, "longest_run": "Our DFT code, PBEsol relaxation (12 atoms, 338 k-points, spin-polarised, 6 steps): 1.8 min on 16 vCPUs (AMD EPYC)"}, {"method": "PBEsol", "program": "VASP 6.6.1", "values": {"volume": 29.44, "a": 3.902, "c": 6.7}, "minus_measured": {"volume": -2.36, "a": -0.138, "c": -0.05}, "volume_above_measured_percent": -7.4, "magnetic_order": "antiferromagnetic"}, {"method": "revPBE", "program": "our DFT code", "caution": "Some of these results are doubtful; see the notes after them.", "values": {"volume": 45.71, "a": 4.089, "c": 9.472}, "minus_measured": {"volume": 13.91, "a": 0.049, "c": 2.722}, "volume_above_measured_percent": 43.7, "magnetic_order": "ferromagnetic, undecided", "vCPU_hours": 2.1, "longest_run": "Our DFT code, revPBE relaxation (3 atoms, 405 k-points, spin-polarised, 21 steps): 3.4 min on 4 vCPUs (Intel Xeon)", "notes_on_the_results": {"notes": ["Its relaxation moved far from the starting structure, so its bonding may differ from the real crystal's."]}}, {"method": "RPBE", "program": "our DFT code", "caution": "Some of these results are doubtful; see the notes after them.", "values": {"volume": 42.63, "a": 4.143, "c": 8.601}, "minus_measured": {"volume": 10.83, "a": 0.103, "c": 1.851}, "volume_above_measured_percent": 34.0, "magnetic_order": "antiferromagnetic", "vCPU_hours": 6.2, "longest_run": "Our DFT code, RPBE relaxation (6 atoms, 1,024 k-points, spin-polarised, 8 steps): 4.1 min on 16 vCPUs (Intel Xeon)"}], "GGAs with dispersion forces": [{"method": "BEEF-vdW", "program": "VASP 6.6.1", "values": {"volume": 35.21, "a": 4.129, "c": 7.154}, "minus_measured": {"volume": 3.41, "a": 0.089, "c": 0.404}, "volume_above_measured_percent": 10.7, "magnetic_order": "antiferromagnetic, undecided"}, {"method": "optB86b-vdW", "program": "VASP 6.6.1", "values": {"volume": 30.08, "a": 3.958, "c": 6.651}, "minus_measured": {"volume": -1.72, "a": -0.082, "c": -0.099}, "volume_above_measured_percent": -5.4, "magnetic_order": "antiferromagnetic"}, {"method": "optB88-vdW", "program": "VASP 6.6.1", "values": {"volume": 30.98, "a": 4.007, "c": 6.686}, "minus_measured": {"volume": -0.82, "a": -0.033, "c": -0.064}, "volume_above_measured_percent": -2.6, "magnetic_order": "antiferromagnetic"}, {"method": "PBE+D3", "program": "our DFT code", "caution": "Some of these results are doubtful; see the notes after them.", "values": {"volume": 29.94, "a": 3.964, "c": 6.599}, "minus_measured": {"volume": -1.86, "a": -0.076, "c": -0.151}, "volume_above_measured_percent": -5.9, "magnetic_order": "antiferromagnetic", "vCPU_hours": 1.1, "longest_run": "Our DFT code, PBE+D3 relaxation (3 atoms, 405 k-points, spin-polarised, 15 steps): 97 s on 4 vCPUs (Intel Xeon)"}, {"method": "rev-vdW-DF2", "program": "VASP 6.6.1", "values": {"volume": 30.14, "a": 3.963, "c": 6.647}, "minus_measured": {"volume": -1.66, "a": -0.077, "c": -0.103}, "volume_above_measured_percent": -5.2, "magnetic_order": "antiferromagnetic"}, {"method": "revPBE+D3", "program": "our DFT code", "caution": "Some of these results are doubtful; see the notes after them.", "values": {"volume": 29.39, "a": 3.954, "c": 6.511}, "minus_measured": {"volume": -2.41, "a": -0.086, "c": -0.239}, "volume_above_measured_percent": -7.6, "magnetic_order": "antiferromagnetic", "vCPU_hours": 1.4, "longest_run": "Our DFT code, revPBE+D3 relaxation (3 atoms, 405 k-points, spin-polarised, 19 steps): 2.6 min on 4 vCPUs (Intel Xeon)"}, {"method": "rVV10", "program": "VASP 6.6.1", "values": {"volume": 31.51, "a": 4.043, "c": 6.679}, "minus_measured": {"volume": -0.29, "a": 0.003, "c": -0.071}, "volume_above_measured_percent": -0.9, "magnetic_order": "antiferromagnetic, undecided"}, {"method": "vdW-DF-cx", "program": "VASP 6.6.1", "values": {"volume": 29.36, "a": 3.925, "c": 6.602}, "minus_measured": {"volume": -2.44, "a": -0.115, "c": -0.148}, "volume_above_measured_percent": -7.7, "magnetic_order": "antiferromagnetic"}, {"method": "vdW-DF3-opt2", "program": "VASP 6.6.1", "values": {"volume": 29.69, "a": 3.95, "c": 6.593}, "minus_measured": {"volume": -2.11, "a": -0.09, "c": -0.157}, "volume_above_measured_percent": -6.6, "magnetic_order": "antiferromagnetic"}], "meta-GGAs": [{"method": "MS2", "program": "VASP 6.6.1", "values": {"volume": 29.67, "a": 3.837, "c": 6.979}, "minus_measured": {"volume": -2.13, "a": -0.203, "c": 0.229}, "volume_above_measured_percent": -6.7, "magnetic_order": "none, undecided"}, {"method": "revTPSS", "program": "VASP 6.6.1", "values": {"volume": 39.65}, "minus_measured": {"volume": 7.85}, "volume_above_measured_percent": 24.7, "magnetic_order": "antiferromagnetic, undecided", "notes_on_the_results": {"notes": ["Its relaxed structure has space group C2/m."]}}, {"method": "r²SCAN", "program": "our DFT code", "values": {"volume": 33.73, "a": 4.069, "c": 7.056}, "minus_measured": {"volume": 1.93, "a": 0.029, "c": 0.306}, "volume_above_measured_percent": 6.1, "magnetic_order": "antiferromagnetic", "vCPU_hours": 1.7, "longest_run": "Our DFT code, r²SCAN relaxation (3 atoms, 405 k-points, spin-polarised, 9 steps): 85 s on 4 vCPUs (AMD EPYC)"}, {"method": "r²SCAN+D3", "program": "our DFT code", "caution": "Some of these results are doubtful; see the notes after them.", "values": {"volume": 31.64, "a": 4.032, "c": 6.741}, "minus_measured": {"volume": -0.16, "a": -0.008, "c": -0.009}, "volume_above_measured_percent": -0.5, "magnetic_order": "antiferromagnetic, undecided", "vCPU_hours": 5.3, "longest_run": "Our DFT code, r²SCAN+D3 single point (6 atoms, 225 k-points, spin-polarised): 4.2 min on 16 vCPUs (AMD EPYC)"}, {"method": "r²SCAN+D4", "program": "our DFT code", "values": {"volume": 32.03, "a": 4.039, "c": 6.803}, "minus_measured": {"volume": 0.23, "a": -0.001, "c": 0.053}, "volume_above_measured_percent": 0.7, "magnetic_order": "antiferromagnetic, undecided", "vCPU_hours": 2.6, "longest_run": "Our DFT code, r²SCAN+D4 relaxation (12 atoms, 50 k-points, spin-polarised, 10 steps): 2.1 min on 16 vCPUs (Intel Xeon)"}, {"method": "r²SCAN+rVV10", "program": "our DFT code", "values": {"volume": 31.67, "a": 4.034, "c": 6.744}, "minus_measured": {"volume": -0.13, "a": -0.006, "c": -0.006}, "volume_above_measured_percent": -0.4, "magnetic_order": "antiferromagnetic", "vCPU_hours": 3.0, "longest_run": "Our DFT code, r²SCAN+rVV10 relaxation (3 atoms, 2,890 k-points, spin-polarised, 4 steps): 1.8 min on 16 vCPUs (Intel Xeon)"}], "functionals with a Hubbard U": [{"method": "PBE+U", "program": "our DFT code", "values": {"volume": 37.99}, "minus_measured": {"volume": 6.19}, "volume_above_measured_percent": 19.5, "magnetic_order": "antiferromagnetic", "vCPU_hours": 3.7, "longest_run": "Our DFT code, PBE+U relaxation (6 atoms, 180 k-points, spin-polarised, 22 steps): 6.7 min on 16 vCPUs (AMD EPYC)", "notes_on_the_results": {"notes": ["Its relaxed structure has space group C2/m."]}}, {"method": "r²SCAN+U+rVV10", "program": "our DFT code", "values": {"volume": 32.34}, "minus_measured": {"volume": 0.54}, "volume_above_measured_percent": 1.7, "magnetic_order": "antiferromagnetic", "vCPU_hours": 1.5, "longest_run": "Our DFT code, r²SCAN+U+rVV10 relaxation (3 atoms, 144 k-points, spin-polarised, 11 steps): 3.0 min on 4 vCPUs (AMD EPYC)", "notes_on_the_results": {"notes": ["Its relaxed structure has space group C2/m."]}}], "hybrid functionals": [{"method": "B3LYP", "program": "our DFT code", "caution": "Some of these results are doubtful; see the notes after them.", "values": {"volume": 49.87, "a": 4.177, "c": 9.903}, "minus_measured": {"volume": 18.07, "a": 0.137, "c": 3.153}, "volume_above_measured_percent": 56.8, "magnetic_order": "antiferromagnetic, undecided", "vCPU_hours": 148, "longest_run": "Our DFT code, B3LYP relaxation (12 atoms, 48 k-points, spin-polarised, 18 steps): 3.3 h on 32 vCPUs (Intel Xeon)", "notes_on_the_results": {"notes": ["Its relaxation moved far from the starting structure, so its bonding may differ from the real crystal's."]}}, {"method": "HSE06", "program": "our DFT code", "values": {"volume": 36.29, "a": 4.083, "c": 7.54}, "minus_measured": {"volume": 4.49, "a": 0.043, "c": 0.79}, "volume_above_measured_percent": 14.1, "magnetic_order": "antiferromagnetic, undecided", "vCPU_hours": 80, "longest_run": "Our DFT code, HSE06 relaxation (12 atoms, 48 k-points, spin-polarised, 10 steps): 83 min on 32 vCPUs (AMD EPYC)"}, {"method": "HSE06+D3", "program": "our DFT code", "caution": "Some of these results are doubtful; see the notes after them.", "values": {"volume": 30.27, "a": 4.002, "c": 6.548}, "minus_measured": {"volume": -1.53, "a": -0.038, "c": -0.202}, "volume_above_measured_percent": -4.8, "magnetic_order": "antiferromagnetic, undecided", "vCPU_hours": 26, "longest_run": "Our DFT code, HSE06+D3 single point (6 atoms, 72 k-points, spin-polarised): 42 min on 16 vCPUs (Intel Xeon)"}, {"method": "HSEsol", "program": "our DFT code", "values": {"volume": 32.4, "a": 4.02, "c": 6.947}, "minus_measured": {"volume": 0.6, "a": -0.02, "c": 0.197}, "volume_above_measured_percent": 1.9, "magnetic_order": "antiferromagnetic, undecided", "vCPU_hours": 50, "longest_run": "Our DFT code, HSEsol relaxation (12 atoms, 48 k-points, spin-polarised, 6 steps): 49 min on 32 vCPUs (Intel Xeon)"}, {"method": "PBE0", "program": "our DFT code", "values": {"volume": 36.34, "a": 4.082, "c": 7.555}, "minus_measured": {"volume": 4.54, "a": 0.042, "c": 0.805}, "volume_above_measured_percent": 14.3, "magnetic_order": "antiferromagnetic, undecided", "vCPU_hours": 82, "longest_run": "Our DFT code, PBE0 relaxation (12 atoms, 48 k-points, spin-polarised, 10 steps): 78 min on 32 vCPUs (AMD EPYC)"}, {"method": "r²SCAN0", "program": "our DFT code", "values": {"volume": 34.09, "a": 4.084, "c": 7.08}, "minus_measured": {"volume": 2.29, "a": 0.044, "c": 0.33}, "volume_above_measured_percent": 7.2, "magnetic_order": "ferrimagnetic, undecided", "vCPU_hours": 63, "longest_run": "Our DFT code, r²SCAN0 relaxation (12 atoms, 48 k-points, spin-polarised, 7 steps): 81 min on 32 vCPUs (Intel Xeon)"}, {"method": "r²SCANh", "program": "our DFT code", "values": {"volume": 33.78, "a": 4.072, "c": 7.059}, "minus_measured": {"volume": 1.98, "a": 0.032, "c": 0.309}, "volume_above_measured_percent": 6.2, "magnetic_order": "antiferromagnetic, undecided", "vCPU_hours": 31, "longest_run": "Our DFT code, r²SCANh relaxation (12 atoms, 48 k-points, spin-polarised, 5 steps): 21 min on 32 vCPUs (Intel Xeon)"}]}, "without_a_value": [{"methods": ["AM05 in VASP", "r²SCAN in ABINIT", "r²SCAN-L in VASP", "OFR2 in VASP"], "why": "It gave no result. The electrons did not reach self-consistency."}, {"methods": ["vdW-DF2 in VASP", "LAK in VASP", "r²SCAN in VASP"], "why": "It gave no result. The electrons settled in another state when the bands were calculated."}, {"methods": ["SCAN in VASP"], "why": "Our set-up doesn't run it."}, {"methods": ["a look by learned potentials"], "why": "It gave no result. PET-MAD is left out, since it learned from calculations without spin. PET-OMATPES and PET-OMat gave no structure, since the crystal's parts lie further apart than they can feel. MACE-MPA-0 alone isn't relied on, since it can hold a gap open that is too wide. Given the above, the following numbers count as no result, and can be far off. They come from the learned potentials' own relaxations, and not from DFT's. PET-MAD gave a volume of 28.65 Å³ per atom, a formation energy of −0.302 eV per atom and a height of −63 meV per atom above the lowest mixture. PET-OMATPES, which ended with a gap too wide for it to feel across, gave a volume of 32.64 Å³ per atom, a formation energy of −0.325 eV per atom and a height of −46 meV per atom above the lowest mixture. PET-OMat, which ended with a gap too wide for it to feel across, gave a volume of 34.41 Å³ per atom, a formation energy of −0.086 eV per atom and a height of 62 meV per atom above the lowest mixture. MACE-MPA-0 gave a volume of 35.59 Å³ per atom, a formation energy of −0.053 eV per atom and a height of 112 meV per atom above the lowest mixture. In MACE-MPA-0, PET-OMATPES and PET-OMat, the lowest mixture is 89% FeI₃ (from OQMD, space group P2_1/c) and 11% elemental Fe (space group Im-3m), by atoms. In PET-MAD, it is 89% FeI₃ (structure by analogy, space group R-3) and 11% elemental Fe (space group Im-3m), by atoms."}], "notes_on_the_results": {"notes_on_several_methods": [{"methods": ["BLYP", "revPBE", "RPBE", "B3LYP"], "note": "Its layers, chains or molecules are all but unbound in this functional, so its volume probably depends on where the relaxation stopped."}, {"methods": ["PBE+D3", "revPBE+D3", "r²SCAN+D3", "HSE06+D3"], "note": "D3's coefficients change steeply with this crystal's size, which may have given it a false cell, energy, modulus or magnetic order."}]}}